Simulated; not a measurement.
{"formula": "Ti", "space_group": "P6_3/mmc", "property": "heat capacity and entropy", "units": {"heat capacity": "J/(K·mol of atoms)", "standard entropy": "J/(K·mol of atoms)"}, "notes": ["A measured heat capacity is at constant pressure, and so tends to lie above one at constant volume. It also includes any share of the spins and of the conduction electrons.", "A measured entropy includes any share of the spins and of the conduction electrons, and what expansion adds, which a value at a fixed volume leaves out.", "The starting structure is a measured one from the Crystallography Open Database, with 2 atoms in the primitive cell.", "A method without structure_from relaxed the crystal itself. Its time sums all of its runs on this crystal, with any search of magnetic orders. A method with structure_from starts from that ground state, whose runs its time leaves out, and so does one with relaxed_again_from, which then relaxes the crystal by its own method. Runs on elements and free atoms, which many crystals share, are mostly left out too. Machines differ, so like runs' times can differ severalfold. K-points are counted before symmetry."], "measured": [{"quantity": "heat capacity", "value": 25, "conditions": "at 298 K", "source": "quoted by the CRC Handbook of Chemistry and Physics, 2000"}, {"quantity": "standard entropy", "value": 30.7, "conditions": "at 298 K", "source": "quoted by the CRC Handbook of Chemistry and Physics, 2000"}], "calculated": {"learned potentials": [{"method": "PET-MAD, quasi-harmonic to first order, at constant pressure, on a structure that the potential relaxed and DFT didn't, at 300 K", "program": "the learned potential PET-MAD", "relaxed_again_from": "r²SCAN", "calculation": "quasi-harmonic phonons in a learned potential", "values": {"heat capacity": 23.7}, "minus_measured": {"heat capacity": -1.3}, "vCPU_hours": 0.039, "longest_run": "The learned potential PET-MAD, relaxation, and quasi-harmonic phonons in supercells (2-atom unit cell): 23 s on 4 vCPUs (Intel Xeon)"}, {"method": "PET-OMAD, quasi-harmonic to first order, at constant pressure, on a structure that the potential relaxed and DFT didn't, at 300 K", "program": "the learned potential PET-OMAD", "relaxed_again_from": "r²SCAN", "calculation": "quasi-harmonic phonons in a learned potential", "values": {"heat capacity": 23.4}, "minus_measured": {"heat capacity": -1.6}, "vCPU_hours": 0.036, "longest_run": "The learned potential PET-OMAD, relaxation, and quasi-harmonic phonons in supercells (2-atom unit cell): 22 s on 4 vCPUs (Intel Xeon)"}, {"method": "PET-OMat, quasi-harmonic to first order, at constant pressure, on a structure that the potential relaxed and DFT didn't, at 300 K", "program": "the learned potential PET-OMat", "relaxed_again_from": "r²SCAN", "calculation": "quasi-harmonic phonons in a learned potential", "values": {"heat capacity": 23.2}, "minus_measured": {"heat capacity": -1.8}, "vCPU_hours": 0.031, "longest_run": "The learned potential PET-OMat, relaxation, and quasi-harmonic phonons in supercells (2-atom unit cell): 21 s on 4 vCPUs (Intel Xeon)"}], "GGAs": [{"method": "PBEsol, quasi-harmonic to first order, at constant pressure, with the electrons' part, if any, at 300 K, on the crystal relaxed again in that", "program": "The DFT code; the learned potential PET-OMAD; the learned potential PET-MAD; the learned potential PET-OMat", "relaxed_again_from": "r²SCAN", "calculation": "quasi-harmonic phonons", "notes": ["Learned potentials only chose its wavevectors and screened its stability."], "values": {"heat capacity": 24.3}, "minus_measured": {"heat capacity": -0.7}, "vCPU_hours": 21, "longest_run": "PBEsol single point (24 atoms, 96 k-points): 52 s on 16 vCPUs (Intel Xeon)"}], "meta-GGAs": [{"method": "r²SCAN, quasi-harmonic to first order, at constant pressure, with the electrons' part, if any, at 300 K", "program": "The DFT code; the learned potential PET-OMAD; the learned potential PET-MAD; the learned potential PET-OMat", "structure_from": "r²SCAN", "calculation": "quasi-harmonic phonons", "notes": ["Learned potentials only chose its wavevectors and screened its stability."], "values": {"heat capacity": 24.1}, "minus_measured": {"heat capacity": -0.9}, "vCPU_hours": 51, "longest_run": "r²SCAN single point (24 atoms, 96 k-points): 1.8 min on 16 vCPUs (Intel Xeon)"}]}}